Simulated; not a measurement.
{"formula": "AsSeI", "space_group": "P2_1/c", "property": "cell", "units": {"volume": "Å³ per atom", "a": "Å", "b": "Å", "c": "Å", "β": "degrees"}, "notes": ["The measured volume is a single paper's, mostly at room temperature, and other papers' can differ from it by 1 or 2%.", "A calculated cell leaves out zero-point and thermal expansion, unless its method names them.", "The starting structure is a measured one from the Crystallography Open Database, with 12 atoms in the primitive cell.", "The measured cell has been carried to the calculated one's setting, which needn't be its paper's.", "A method without structure_from relaxed the crystal itself. Its time sums all of its runs on this crystal, with any search of magnetic orders. A method with structure_from starts from that ground state, whose runs its time leaves out, and so does one with relaxed_again_from, which then relaxes the crystal by its own method. Runs on elements and free atoms, which many crystals share, are mostly left out too. Machines differ, so like runs' times can differ severalfold. K-points are counted before symmetry."], "caution": "Some of these results are doubtful; see the notes after them.", "measured": [{"quantity": "volume", "value": 30.09, "conditions": "at an unlisted temperature", "source": "Doklady Akademii Nauk SSSR 251, 1396, 1980; COD 1530126"}, {"quantity": "a", "value": 8.839, "conditions": "at an unlisted temperature", "source": "Doklady Akademii Nauk SSSR 251, 1396, 1980; COD 1530126"}, {"quantity": "b", "value": 4.189, "conditions": "at an unlisted temperature", "source": "Doklady Akademii Nauk SSSR 251, 1396, 1980; COD 1530126"}, {"quantity": "c", "value": 12.729, "conditions": "at an unlisted temperature", "source": "Doklady Akademii Nauk SSSR 251, 1396, 1980; COD 1530126"}, {"quantity": "β", "value": 129.99, "conditions": "at an unlisted temperature", "source": "Doklady Akademii Nauk SSSR 251, 1396, 1980; COD 1530126"}], "calculated": {"the local density approximation": [{"method": "LDA", "program": "our DFT code", "values": {"volume": 26.86}, "minus_measured": {"volume": -3.23}, "volume_above_measured_percent": -10.7, "vCPU_hours": 0.5, "longest_run": "Our DFT code, LDA relaxation (12 atoms, 24 k-points, 19 steps): 1.9 min on 4 vCPUs (AMD EPYC)"}], "GGAs": [{"method": "AM05", "program": "VASP 6.6.1", "caution": "Some of these results are doubtful; see the notes after them.", "values": {"volume": 54.44}, "minus_measured": {"volume": 24.35}, "volume_above_measured_percent": 80.9}, {"method": "BLYP", "program": "our DFT code", "caution": "Some of these results are doubtful; see the notes after them.", "values": {"volume": 67.8}, "minus_measured": {"volume": 37.71}, "volume_above_measured_percent": 125.3, "vCPU_hours": 0.98, "longest_run": "Our DFT code, BLYP relaxation, unconverged (12 atoms, 24 k-points, 30 steps): 7.0 min on 4 vCPUs (Intel Xeon)"}, {"method": "PBE", "program": "VASP 6.6.1", "values": {"volume": 34.87}, "minus_measured": {"volume": 4.78}, "volume_above_measured_percent": 15.9}, {"method": "PBE", "program": "our DFT code", "values": {"volume": 34.82}, "minus_measured": {"volume": 4.73}, "volume_above_measured_percent": 15.7, "vCPU_hours": 0.74, "longest_run": "Our DFT code, PBE relaxation (12 atoms, 24 k-points, 28 steps): 5.4 min on 4 vCPUs (Intel Xeon)"}, {"method": "PBEsol", "program": "our DFT code", "values": {"volume": 29.88}, "minus_measured": {"volume": -0.21}, "volume_above_measured_percent": -0.7, "vCPU_hours": 0.44, "longest_run": "Our DFT code, PBEsol relaxation (12 atoms, 24 k-points, 20 steps): 2.2 min on 4 vCPUs (AMD EPYC)"}, {"method": "PBEsol", "program": "VASP 6.6.1", "values": {"volume": 29.9}, "minus_measured": {"volume": -0.19}, "volume_above_measured_percent": -0.7}, {"method": "revPBE", "program": "our DFT code", "caution": "Some of these results are doubtful; see the notes after them.", "values": {"volume": 61.51}, "minus_measured": {"volume": 31.42}, "volume_above_measured_percent": 104.4, "vCPU_hours": 0.52, "longest_run": "Our DFT code, revPBE relaxation, unconverged (12 atoms, 24 k-points, 30 steps): 4.2 min on 4 vCPUs (AMD EPYC)"}, {"method": "RPBE", "program": "our DFT code", "caution": "Some of these results are doubtful; see the notes after them.", "values": {"volume": 56.76, "a": 11.8, "b": 5.184, "c": 16.181, "β": 136.52}, "minus_measured": {"volume": 26.67, "a": 2.961, "b": 0.995, "c": 3.452, "β": 6.53}, "volume_above_measured_percent": 88.6, "vCPU_hours": 0.61, "longest_run": "Our DFT code, RPBE relaxation, unconverged (12 atoms, 24 k-points, 30 steps): 4.1 min on 4 vCPUs (AMD EPYC)"}], "GGAs with dispersion forces": [{"method": "BEEF-vdW", "program": "VASP 6.6.1", "caution": "Some of these results are doubtful; see the notes after them.", "values": {"volume": 36.81, "a": 9.733, "b": 4.407, "c": 14.217, "β": 133.59}, "minus_measured": {"volume": 6.72, "a": 0.894, "b": 0.218, "c": 1.488, "β": 3.6}, "volume_above_measured_percent": 22.3}, {"method": "optB86b-vdW", "program": "VASP 6.6.1", "caution": "Some of these results are doubtful; see the notes after them.", "values": {"volume": 28.87, "a": 8.777, "b": 3.917, "c": 13.163, "β": 130.05}, "minus_measured": {"volume": -1.22, "a": -0.062, "b": -0.272, "c": 0.434, "β": 0.06}, "volume_above_measured_percent": -4.1}, {"method": "optB88-vdW", "program": "VASP 6.6.1", "values": {"volume": 30.52, "a": 9.061, "b": 4.002, "c": 13.397, "β": 131.07}, "minus_measured": {"volume": 0.43, "a": 0.222, "b": -0.187, "c": 0.668, "β": 1.08}, "volume_above_measured_percent": 1.4}, {"method": "PBE+D3", "program": "our DFT code", "values": {"volume": 28.13}, "minus_measured": {"volume": -1.96}, "volume_above_measured_percent": -6.5, "vCPU_hours": 0.65, "longest_run": "Our DFT code, PBE+D3 relaxation (12 atoms, 24 k-points, 23 steps): 3.4 min on 4 vCPUs (Intel Xeon)"}, {"method": "rev-vdW-DF2", "program": "VASP 6.6.1", "values": {"volume": 29.14, "a": 8.816, "b": 3.934, "c": 13.19, "β": 130.14}, "minus_measured": {"volume": -0.95, "a": -0.023, "b": -0.255, "c": 0.461, "β": 0.15}, "volume_above_measured_percent": -3.2}, {"method": "revPBE+D3", "program": "our DFT code", "values": {"volume": 27.09}, "minus_measured": {"volume": -3.0}, "volume_above_measured_percent": -10.0, "vCPU_hours": 0.74, "longest_run": "Our DFT code, revPBE+D3 relaxation (12 atoms, 24 k-points, 16 steps): 2.6 min on 4 vCPUs (Intel Xeon)"}, {"method": "rVV10", "program": "VASP 6.6.1", "values": {"volume": 31.26}, "minus_measured": {"volume": 1.17}, "volume_above_measured_percent": 3.9}, {"method": "vdW-DF-cx", "program": "VASP 6.6.1", "values": {"volume": 28.04}, "minus_measured": {"volume": -2.05}, "volume_above_measured_percent": -6.8}, {"method": "vdW-DF2", "program": "VASP 6.6.1", "values": {"volume": 36.24, "a": 9.567, "b": 4.417, "c": 13.745, "β": 131.53}, "minus_measured": {"volume": 6.15, "a": 0.728, "b": 0.228, "c": 1.016, "β": 1.54}, "volume_above_measured_percent": 20.4}, {"method": "vdW-DF3-opt2", "program": "VASP 6.6.1", "caution": "Some of these results are doubtful; see the notes after them.", "values": {"volume": 28.65, "a": 8.734, "b": 3.914, "c": 13.084, "β": 129.77}, "minus_measured": {"volume": -1.44, "a": -0.105, "b": -0.275, "c": 0.355, "β": -0.22}, "volume_above_measured_percent": -4.8}], "meta-GGAs": [{"method": "LAK", "program": "VASP 6.6.1", "values": {"volume": 35.71, "a": 9.274, "b": 4.717, "c": 12.863, "β": 130.39}, "minus_measured": {"volume": 5.62, "a": 0.435, "b": 0.528, "c": 0.134, "β": 0.4}, "volume_above_measured_percent": 18.7}, {"method": "MS2", "program": "VASP 6.6.1", "values": {"volume": 31.88, "a": 9.291, "b": 4.141, "c": 13.696, "β": 133.45}, "minus_measured": {"volume": 1.79, "a": 0.452, "b": -0.048, "c": 0.967, "β": 3.46}, "volume_above_measured_percent": 5.9}, {"method": "OFR2", "program": "VASP 6.6.1", "values": {"volume": 30.22}, "minus_measured": {"volume": 0.13}, "volume_above_measured_percent": 0.4}, {"method": "revTPSS", "program": "VASP 6.6.1", "values": {"volume": 30.52, "a": 9.111, "b": 3.99, "c": 13.712, "β": 132.7}, "minus_measured": {"volume": 0.43, "a": 0.272, "b": -0.199, "c": 0.983, "β": 2.71}, "volume_above_measured_percent": 1.4}, {"method": "r²SCAN", "program": "our DFT code", "values": {"volume": 32.82, "a": 9.271, "b": 4.268, "c": 13.408, "β": 132.06}, "minus_measured": {"volume": 2.73, "a": 0.432, "b": 0.079, "c": 0.679, "β": 2.07}, "volume_above_measured_percent": 9.1, "vCPU_hours": 0.58, "longest_run": "Our DFT code, r²SCAN relaxation (12 atoms, 24 k-points, 14 steps): 3.1 min on 4 vCPUs (Intel Xeon)"}, {"method": "r²SCAN", "program": "VASP 6.6.1", "values": {"volume": 32.91, "a": 9.279, "b": 4.262, "c": 13.45, "β": 132.06}, "minus_measured": {"volume": 2.82, "a": 0.44, "b": 0.073, "c": 0.721, "β": 2.07}, "volume_above_measured_percent": 9.3}, {"method": "r²SCAN", "program": "ABINIT 10.8.3", "values": {"volume": 32.73, "a": 9.276, "b": 4.24, "c": 13.483, "β": 132.2}, "minus_measured": {"volume": 2.64, "a": 0.437, "b": 0.051, "c": 0.754, "β": 2.21}, "volume_above_measured_percent": 8.8}, {"method": "r²SCAN+D3", "program": "our DFT code", "values": {"volume": 30.38, "a": 8.944, "b": 4.127, "c": 13.021, "β": 130.67}, "minus_measured": {"volume": 0.29, "a": 0.105, "b": -0.062, "c": 0.292, "β": 0.68}, "volume_above_measured_percent": 0.9, "vCPU_hours": 0.54, "longest_run": "Our DFT code, r²SCAN+D3 relaxation (12 atoms, 24 k-points, 17 steps): 3.9 min on 4 vCPUs (Intel Xeon)"}, {"method": "r²SCAN+D4", "program": "our DFT code", "values": {"volume": 30.87, "a": 9.002, "b": 4.159, "c": 13.089, "β": 130.88}, "minus_measured": {"volume": 0.78, "a": 0.163, "b": -0.03, "c": 0.36, "β": 0.89}, "volume_above_measured_percent": 2.6, "vCPU_hours": 0.39, "longest_run": "Our DFT code, r²SCAN+D4 relaxation (12 atoms, 24 k-points, 14 steps): 2.2 min on 4 vCPUs (AMD EPYC)"}, {"method": "r²SCAN+rVV10", "program": "our DFT code", "values": {"volume": 30.05, "a": 8.903, "b": 4.097, "c": 13.001, "β": 130.51}, "minus_measured": {"volume": -0.04, "a": 0.064, "b": -0.092, "c": 0.272, "β": 0.52}, "volume_above_measured_percent": -0.2, "vCPU_hours": 0.57, "longest_run": "Our DFT code, r²SCAN+rVV10 single point (12 atoms, 24 k-points, spin-polarised): 71 s on 4 vCPUs (Intel Xeon)"}, {"method": "r²SCAN-L", "program": "VASP 6.6.1", "values": {"volume": 32.77, "a": 9.232, "b": 4.245, "c": 13.446, "β": 131.74}, "minus_measured": {"volume": 2.68, "a": 0.393, "b": 0.056, "c": 0.717, "β": 1.75}, "volume_above_measured_percent": 8.9}, {"method": "SCAN", "program": "VASP 6.6.1", "values": {"volume": 31.56, "a": 9.19, "b": 4.11, "c": 13.536, "β": 132.22}, "minus_measured": {"volume": 1.47, "a": 0.351, "b": -0.079, "c": 0.807, "β": 2.23}, "volume_above_measured_percent": 4.9}], "hybrid functionals": [{"method": "B3LYP", "program": "our DFT code", "caution": "Some of these results are doubtful; see the notes after them.", "values": {"volume": 50.83, "a": 11.903, "b": 5.064, "c": 16.309, "β": 141.65}, "minus_measured": {"volume": 20.74, "a": 3.064, "b": 0.875, "c": 3.58, "β": 11.66}, "volume_above_measured_percent": 68.9, "vCPU_hours": 17, "longest_run": "Our DFT code, B3LYP relaxation (12 atoms, 12 k-points, 29 steps): 52 min on 16 vCPUs (Intel Xeon)"}, {"method": "HSE06", "program": "our DFT code", "values": {"volume": 35.79, "a": 9.932, "b": 4.335, "c": 14.33, "β": 135.89}, "minus_measured": {"volume": 5.7, "a": 1.093, "b": 0.146, "c": 1.601, "β": 5.9}, "volume_above_measured_percent": 18.9, "vCPU_hours": 4.4, "longest_run": "Our DFT code, HSE06 relaxation (12 atoms, 12 k-points, 12 steps): 9.4 min on 16 vCPUs (AMD EPYC)"}, {"method": "HSE06", "program": "VASP 6.6.1", "values": {"volume": 34.45, "a": 9.694, "b": 4.322, "c": 13.894, "β": 134.75}, "minus_measured": {"volume": 4.36, "a": 0.855, "b": 0.133, "c": 1.165, "β": 4.76}, "volume_above_measured_percent": 14.5}, {"method": "HSE06+D3", "program": "our DFT code", "values": {"volume": 27.68, "a": 8.613, "b": 3.98, "c": 12.658, "β": 130.04}, "minus_measured": {"volume": -2.41, "a": -0.226, "b": -0.209, "c": -0.071, "β": 0.05}, "volume_above_measured_percent": -8.0, "vCPU_hours": 4.9, "longest_run": "Our DFT code, HSE06+D3 relaxation (12 atoms, 18 k-points, 11 steps): 13 min on 16 vCPUs (AMD EPYC)"}, {"method": "HSEsol", "program": "our DFT code", "values": {"volume": 30.14, "a": 9.079, "b": 4.062, "c": 13.338, "β": 132.67}, "minus_measured": {"volume": 0.05, "a": 0.24, "b": -0.127, "c": 0.609, "β": 2.68}, "volume_above_measured_percent": 0.1, "vCPU_hours": 4.3, "longest_run": "Our DFT code, HSEsol relaxation (12 atoms, 12 k-points, 12 steps): 11 min on 16 vCPUs (AMD EPYC)"}, {"method": "PBE0", "program": "our DFT code", "caution": "Some of these results are doubtful; see the notes after them.", "values": {"volume": 35.9, "a": 9.862, "b": 4.385, "c": 14.21, "β": 135.49}, "minus_measured": {"volume": 5.81, "a": 1.023, "b": 0.196, "c": 1.481, "β": 5.5}, "volume_above_measured_percent": 19.3, "vCPU_hours": 6.7, "longest_run": "Our DFT code, PBE0 relaxation (12 atoms, 12 k-points, 9 steps): 18 min on 16 vCPUs (Intel Xeon)"}, {"method": "r²SCAN0", "program": "our DFT code", "values": {"volume": 33.67, "a": 9.231, "b": 4.459, "c": 13.086, "β": 131.4}, "minus_measured": {"volume": 3.58, "a": 0.392, "b": 0.27, "c": 0.357, "β": 1.41}, "volume_above_measured_percent": 11.9, "vCPU_hours": 3.1, "longest_run": "Our DFT code, r²SCAN0 relaxation (12 atoms, 12 k-points, 9 steps): 8.1 min on 16 vCPUs (AMD EPYC)"}, {"method": "r²SCANh", "program": "our DFT code", "values": {"volume": 33.36, "a": 9.253, "b": 4.369, "c": 13.266, "β": 131.72}, "minus_measured": {"volume": 3.27, "a": 0.414, "b": 0.18, "c": 0.537, "β": 1.73}, "volume_above_measured_percent": 10.9, "vCPU_hours": 2.9, "longest_run": "Our DFT code, r²SCANh relaxation (12 atoms, 12 k-points, 8 steps): 7.0 min on 16 vCPUs (AMD EPYC)"}]}, "notes_on_the_results": {"notes_on_several_methods": [{"methods": ["LDA", "PBE+D3", "revPBE+D3", "vdW-DF-cx"], "note": "Its relaxed structure has space group C2/m."}, {"methods": ["AM05", "PBE", "PBEsol", "rVV10", "OFR2"], "note": "Its relaxed structure has space group P2_1/m."}, {"methods": ["AM05", "BLYP", "revPBE", "RPBE", "B3LYP"], "note": "Its layers, chains or molecules are all but unbound in this functional, so its volume probably depends on where the relaxation stopped."}, {"methods": ["BLYP", "revPBE", "RPBE", "BEEF-vdW", "optB86b-vdW", "vdW-DF3-opt2", "B3LYP", "HSE06 in our DFT code", "PBE0"], "note": "Its relaxation moved far from the starting structure, so its bonding may differ from the real crystal's."}]}}